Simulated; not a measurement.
{"formula": "SnTe", "space_group": "Fm-3m", "property": "cell", "units": {"volume": "Å³ per atom", "a": "Å"}, "notes": ["The measured volume is a single paper's, mostly at room temperature, and other papers' can differ from it by 1 or 2%.", "A calculated cell leaves out zero-point and thermal expansion, unless its method names them.", "The starting structure is a measured one from the Crystallography Open Database, with 2 atoms in the primitive cell.", "A method without structure_from relaxed the crystal itself. Its time sums all of its runs on this crystal, with any search of magnetic orders. A method with structure_from starts from that ground state, whose runs its time leaves out, and so does one with relaxed_again_from, which then relaxes the crystal by its own method. Runs on elements and free atoms, which many crystals share, are mostly left out too. Machines differ, so like runs' times can differ severalfold. K-points are counted before symmetry."], "measured": [{"quantity": "volume", "value": 31.55, "conditions": "at an unlisted temperature", "source": "Russian Journal of Inorganic Chemistry 31, 729, 1986; COD 4031692"}, {"quantity": "a", "value": 6.32, "conditions": "at an unlisted temperature", "source": "Russian Journal of Inorganic Chemistry 31, 729, 1986; COD 4031692"}], "calculated": {"learned potentials": [{"method": "MACE-MPA-0 (a learned potential that was trained on PBE), at its own relaxed structure and not DFT's", "program": "UPET 0.3.1; MACE 0.3.16; ASE 3.30", "calculation": "a look by learned potentials", "values": {"volume": 32.7}, "minus_measured": {"volume": 1.15}, "vCPU_hours": 0.34, "longest_run": "The learned potentials MACE-MPA-0, PET-MAD, PET-OMat and PET-OMATPES, relaxation in each (15 atoms): 37 s on 4 vCPUs (AMD EPYC)", "time_is_shared_with": ["PET-MAD", "PET-OMATPES", "PET-OMat"]}, {"method": "PET-MAD (a learned potential that was trained on r²SCAN), at its own relaxed structure and not DFT's", "program": "UPET 0.3.1; MACE 0.3.16; ASE 3.30", "calculation": "a look by learned potentials", "values": {"volume": 32.55}, "minus_measured": {"volume": 1.0}, "vCPU_hours": 0.34, "longest_run": "The learned potentials MACE-MPA-0, PET-MAD, PET-OMat and PET-OMATPES, relaxation in each (15 atoms): 37 s on 4 vCPUs (AMD EPYC)", "time_is_shared_with": ["PET-OMATPES", "PET-OMat", "MACE-MPA-0"]}, {"method": "PET-OMat (a learned potential that was trained on PBE), at its own relaxed structure and not DFT's", "program": "UPET 0.3.1; MACE 0.3.16; ASE 3.30", "calculation": "a look by learned potentials", "values": {"volume": 32.87}, "minus_measured": {"volume": 1.32}, "vCPU_hours": 0.34, "longest_run": "The learned potentials MACE-MPA-0, PET-MAD, PET-OMat and PET-OMATPES, relaxation in each (15 atoms): 37 s on 4 vCPUs (AMD EPYC)", "time_is_shared_with": ["PET-MAD", "PET-OMATPES", "MACE-MPA-0"]}, {"method": "PET-OMATPES (a learned potential that was trained on r²SCAN), at its own relaxed structure and not DFT's", "program": "UPET 0.3.1; MACE 0.3.16; ASE 3.30", "calculation": "a look by learned potentials", "values": {"volume": 32.36}, "minus_measured": {"volume": 0.81}, "vCPU_hours": 0.34, "longest_run": "The learned potentials MACE-MPA-0, PET-MAD, PET-OMat and PET-OMATPES, relaxation in each (15 atoms): 37 s on 4 vCPUs (AMD EPYC)", "time_is_shared_with": ["PET-MAD", "PET-OMat", "MACE-MPA-0"]}], "the local density approximation": [{"method": "LDA", "program": "our DFT code", "values": {"volume": 30.26, "a": 6.232}, "minus_measured": {"volume": -1.29, "a": -0.088}, "volume_above_measured_percent": -4.1, "vCPU_hours": 0.026, "longest_run": "Our DFT code, LDA single point (2 atoms, 9×9×9 k-mesh): 6 s on 4 vCPUs (Intel Xeon)"}], "GGAs": [{"method": "AM05", "program": "VASP 6.6.1", "values": {"volume": 31.23, "a": 6.298}, "minus_measured": {"volume": -0.32, "a": -0.022}, "volume_above_measured_percent": -1.0}, {"method": "BLYP", "program": "our DFT code", "values": {"volume": 35.91, "a": 6.598}, "minus_measured": {"volume": 4.36, "a": 0.278}, "volume_above_measured_percent": 13.8, "vCPU_hours": 0.02, "longest_run": "Our DFT code, BLYP single point (2 atoms, 5×5×5 k-mesh, spin-polarised): 5 s on 4 vCPUs (Intel Xeon)"}, {"method": "PBE", "program": "VASP 6.6.1", "values": {"volume": 32.88, "a": 6.407}, "minus_measured": {"volume": 1.33, "a": 0.087}, "volume_above_measured_percent": 4.2}, {"method": "PBE", "program": "our DFT code", "values": {"volume": 32.91, "a": 6.409}, "minus_measured": {"volume": 1.36, "a": 0.089}, "volume_above_measured_percent": 4.3, "vCPU_hours": 0.027, "longest_run": "Our DFT code, PBE relaxation (2 atoms, 15×15×15 k-mesh, 4 steps): 13 s on 4 vCPUs (Intel Xeon)"}, {"method": "PBEsol", "program": "our DFT code", "values": {"volume": 31.02, "a": 6.284}, "minus_measured": {"volume": -0.53, "a": -0.036}, "volume_above_measured_percent": -1.7, "vCPU_hours": 0.028, "longest_run": "Our DFT code, PBEsol single point with band energies (2 atoms, 7×7×7 k-mesh, bands at 30 k-points): 6 s on 4 vCPUs (Intel Xeon)"}, {"method": "PBEsol", "program": "VASP 6.6.1", "values": {"volume": 31.06, "a": 6.287}, "minus_measured": {"volume": -0.49, "a": -0.033}, "volume_above_measured_percent": -1.6}, {"method": "revPBE", "program": "our DFT code", "values": {"volume": 33.77, "a": 6.465}, "minus_measured": {"volume": 2.22, "a": 0.145}, "volume_above_measured_percent": 7.0, "vCPU_hours": 0.043, "longest_run": "Our DFT code, revPBE relaxation (2 atoms, 8×8×8 k-mesh, 4 steps): 17 s on 4 vCPUs (Intel Xeon)"}, {"method": "RPBE", "program": "our DFT code", "values": {"volume": 34.11, "a": 6.486}, "minus_measured": {"volume": 2.56, "a": 0.166}, "volume_above_measured_percent": 8.1, "vCPU_hours": 0.06, "longest_run": "Our DFT code, RPBE relaxation (2 atoms, 7×7×7 k-mesh, 4 steps): 15 s on 4 vCPUs (Intel Xeon)"}, {"method": "PBEsol, at 300 K with vibrations, on the crystal relaxed again in that", "program": "Our DFT code; the learned potential PET-OMAD; the learned potential PET-MAD; the learned potential PET-OMat", "relaxed_again_from": "r²SCAN+rVV10", "calculation": "quasi-harmonic phonons", "notes": ["Learned potentials only chose its wavevectors and screened its stability."], "values": {"volume": 31.6}, "details": {"volume": "and 31.03 without them"}, "minus_measured": {"volume": 0.05}, "vCPU_hours": 2.3, "longest_run": "Our DFT code, PBEsol single point (12 atoms, 96 k-points, 528 eV cutoff): 72 s on 4 vCPUs (Intel Xeon)"}], "GGAs with dispersion forces": [{"method": "BEEF-vdW", "program": "VASP 6.6.1", "values": {"volume": 34.08, "a": 6.484}, "minus_measured": {"volume": 2.53, "a": 0.164}, "volume_above_measured_percent": 8.0}, {"method": "optB86b-vdW", "program": "VASP 6.6.1", "values": {"volume": 32.12, "a": 6.358}, "minus_measured": {"volume": 0.57, "a": 0.038}, "volume_above_measured_percent": 1.8}, {"method": "optB88-vdW", "program": "VASP 6.6.1", "values": {"volume": 33.0, "a": 6.415}, "minus_measured": {"volume": 1.45, "a": 0.095}, "volume_above_measured_percent": 4.6}, {"method": "PBE+D3", "program": "our DFT code", "values": {"volume": 31.34, "a": 6.306}, "minus_measured": {"volume": -0.21, "a": -0.014}, "volume_above_measured_percent": -0.7, "vCPU_hours": 0.023, "longest_run": "Our DFT code, PBE+D3 single point (2 atoms, 5×5×5 k-mesh, spin-polarised): 4 s on 4 vCPUs (Intel Xeon)"}, {"method": "rev-vdW-DF2", "program": "VASP 6.6.1", "values": {"volume": 32.39, "a": 6.375}, "minus_measured": {"volume": 0.84, "a": 0.055}, "volume_above_measured_percent": 2.7}, {"method": "revPBE+D3", "program": "our DFT code", "values": {"volume": 30.77, "a": 6.267}, "minus_measured": {"volume": -0.78, "a": -0.053}, "volume_above_measured_percent": -2.5, "vCPU_hours": 0.05, "longest_run": "Our DFT code, revPBE+D3 relaxation (2 atoms, 7×7×7 k-mesh, 5 steps): 19 s on 4 vCPUs (Intel Xeon)"}, {"method": "rVV10", "program": "VASP 6.6.1", "values": {"volume": 33.89, "a": 6.472}, "minus_measured": {"volume": 2.34, "a": 0.152}, "volume_above_measured_percent": 7.4}, {"method": "vdW-DF-cx", "program": "VASP 6.6.1", "values": {"volume": 31.43, "a": 6.311}, "minus_measured": {"volume": -0.12, "a": -0.009}, "volume_above_measured_percent": -0.4}, {"method": "vdW-DF2", "program": "VASP 6.6.1", "values": {"volume": 37.13, "a": 6.672}, "minus_measured": {"volume": 5.58, "a": 0.352}, "volume_above_measured_percent": 17.7}, {"method": "vdW-DF3-opt2", "program": "VASP 6.6.1", "values": {"volume": 32.14, "a": 6.359}, "minus_measured": {"volume": 0.59, "a": 0.039}, "volume_above_measured_percent": 1.9}], "meta-GGAs": [{"method": "LAK", "program": "VASP 6.6.1", "values": {"volume": 34.91, "a": 6.537}, "minus_measured": {"volume": 3.36, "a": 0.217}, "volume_above_measured_percent": 10.6}, {"method": "MS2", "program": "VASP 6.6.1", "values": {"volume": 30.93, "a": 6.278}, "minus_measured": {"volume": -0.62, "a": -0.042}, "volume_above_measured_percent": -2.0}, {"method": "OFR2", "program": "VASP 6.6.1", "values": {"volume": 31.14, "a": 6.292}, "minus_measured": {"volume": -0.41, "a": -0.028}, "volume_above_measured_percent": -1.3}, {"method": "r²SCAN", "program": "our DFT code", "values": {"volume": 32.3, "a": 6.37}, "minus_measured": {"volume": 0.75, "a": 0.05}, "volume_above_measured_percent": 2.4, "vCPU_hours": 0.022, "longest_run": "Our DFT code, r²SCAN single point with band energies (2 atoms, 7×7×7 k-mesh, bands at 15 k-points): 8 s on 4 vCPUs (Intel Xeon)"}, {"method": "r²SCAN", "program": "VASP 6.6.1", "values": {"volume": 32.43, "a": 6.378}, "minus_measured": {"volume": 0.88, "a": 0.058}, "volume_above_measured_percent": 2.8}, {"method": "r²SCAN", "program": "ABINIT 10.8.3", "values": {"volume": 32.34, "a": 6.372}, "minus_measured": {"volume": 0.79, "a": 0.052}, "volume_above_measured_percent": 2.5}, {"method": "r²SCAN+D3", "program": "our DFT code", "values": {"volume": 31.66, "a": 6.327}, "minus_measured": {"volume": 0.11, "a": 0.007}, "volume_above_measured_percent": 0.3, "vCPU_hours": 0.032, "longest_run": "Our DFT code, r²SCAN+D3 single point (2 atoms, 9×9×9 k-mesh): 8 s on 4 vCPUs (Intel Xeon)"}, {"method": "r²SCAN+D4", "program": "our DFT code", "values": {"volume": 31.85, "a": 6.339}, "minus_measured": {"volume": 0.3, "a": 0.019}, "volume_above_measured_percent": 0.9, "vCPU_hours": 0.043, "longest_run": "Our DFT code, r²SCAN+D4 relaxation (2 atoms, 7×7×7 k-mesh, 4 steps): 23 s on 4 vCPUs (Intel Xeon)"}, {"method": "r²SCAN+rVV10", "program": "our DFT code", "values": {"volume": 31.7, "a": 6.33}, "minus_measured": {"volume": 0.15, "a": 0.01}, "volume_above_measured_percent": 0.5, "vCPU_hours": 0.06, "longest_run": "Our DFT code, r²SCAN+rVV10 single point with band energies (2 atoms, 7×7×7 k-mesh, bands at 377 k-points): 21 s on 4 vCPUs (Intel Xeon)"}, {"method": "SCAN", "program": "VASP 6.6.1", "values": {"volume": 31.91, "a": 6.344}, "minus_measured": {"volume": 0.36, "a": 0.024}, "volume_above_measured_percent": 1.1}, {"method": "r²SCAN+rVV10, at 300 K with vibrations", "program": "Our DFT code; the learned potential PET-OMAD; the learned potential PET-MAD; the learned potential PET-OMat", "structure_from": "r²SCAN+rVV10", "calculation": "quasi-harmonic phonons", "notes": ["Learned potentials only chose its wavevectors and screened its stability."], "values": {"volume": 32.43}, "details": {"volume": "and 31.70 without them"}, "minus_measured": {"volume": 0.88}, "vCPU_hours": 9.4, "longest_run": "Our DFT code, r²SCAN+rVV10 single point (12 atoms, 96 k-points): 2.3 min on 16 vCPUs (Intel Xeon)"}], "hybrid functionals": [{"method": "B3LYP", "program": "our DFT code", "values": {"volume": 34.84, "a": 6.532}, "minus_measured": {"volume": 3.29, "a": 0.212}, "volume_above_measured_percent": 10.4, "vCPU_hours": 0.35, "longest_run": "Our DFT code, B3LYP relaxation (2 atoms, 5×5×5 k-mesh, 4 steps): 62 s on 16 vCPUs (Intel Xeon)"}, {"method": "HSE06", "program": "our DFT code", "values": {"volume": 32.08, "a": 6.355}, "minus_measured": {"volume": 0.53, "a": 0.035}, "volume_above_measured_percent": 1.7, "vCPU_hours": 0.25, "longest_run": "Our DFT code, r²SCAN single point with band energies (2 atoms, 7×7×7 k-mesh, bands at 73 k-points): 13 s on 4 vCPUs (Intel Xeon)"}, {"method": "HSE06+D3", "program": "our DFT code", "values": {"volume": 30.29, "a": 6.235}, "minus_measured": {"volume": -1.26, "a": -0.085}, "volume_above_measured_percent": -4.0, "vCPU_hours": 0.47, "longest_run": "Our DFT code, HSE06+D3 relaxation (2 atoms, 5×5×5 k-mesh, 4 steps): 58 s on 16 vCPUs (Intel Xeon)"}, {"method": "HSEsol", "program": "our DFT code", "values": {"volume": 31.03, "a": 6.285}, "minus_measured": {"volume": -0.52, "a": -0.035}, "volume_above_measured_percent": -1.7, "vCPU_hours": 1.0, "longest_run": "Our DFT code, HSEsol single point with band energies (2 atoms, 6×6×6 k-mesh, bands at 3 k-points): 1.7 min on 16 vCPUs (Intel Xeon)"}, {"method": "PBE0", "program": "our DFT code", "values": {"volume": 32.3, "a": 6.37}, "minus_measured": {"volume": 0.75, "a": 0.05}, "volume_above_measured_percent": 2.4, "vCPU_hours": 0.23, "longest_run": "Our DFT code, PBE0 single point (2 atoms, 6×6×6 k-mesh): 15 s on 16 vCPUs (Intel Xeon)"}, {"method": "r²SCAN0", "program": "our DFT code", "values": {"volume": 32.02, "a": 6.351}, "minus_measured": {"volume": 0.47, "a": 0.031}, "volume_above_measured_percent": 1.5, "vCPU_hours": 0.21, "longest_run": "Our DFT code, r²SCAN0 single point with band energies (2 atoms, 6×6×6 k-mesh, bands at 3 k-points): 19 s on 16 vCPUs (Intel Xeon)"}, {"method": "r²SCANh", "program": "our DFT code", "values": {"volume": 32.3, "a": 6.37}, "minus_measured": {"volume": 0.75, "a": 0.05}, "volume_above_measured_percent": 2.4, "vCPU_hours": 0.36, "longest_run": "Our DFT code, r²SCANh single point (2 atoms, 6×6×6 k-mesh): 21 s on 16 vCPUs (Intel Xeon)"}]}, "without_a_value": [{"methods": ["HSE06 in VASP"], "why": "It gave no result. The electrons did not reach self-consistency."}, {"methods": ["revTPSS in VASP"], "why": "Our set-up doesn't run it."}, {"methods": ["r²SCAN-L in VASP"], "why": "Our set-up doesn't run it."}, {"methods": ["AFQMC on the volume"], "why": "It gave no result. Starting from PBEsol's orbitals, Hartree–Fock gives it a gap of only 1.7 eV on one k-mesh, and this set-up takes the RPA on its orbitals only from a gap of 2 eV."}]}